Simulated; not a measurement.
{"formula": "KEuGeS4", "space_group": "P2_1", "property": "cell", "units": {"volume": "Å³ per atom", "a": "Å", "b": "Å", "c": "Å", "β": "degrees"}, "notes": ["The measured volume is a single paper's, mostly at room temperature, and other papers' can differ from it by 1 or 2%.", "A calculated cell leaves out zero-point and thermal expansion, unless its method names them.", "The starting structure is a measured one from the Crystallography Open Database, with 14 atoms in the primitive cell.", "Each ground state has the lowest of a few collinear magnetic orders, which needn't be the real crystal's.", "The measured cell has been carried to the calculated one's setting, which needn't be its paper's.", "A method without structure_from relaxed the crystal itself. Its time sums all of its runs on this crystal, with any search of magnetic orders. A method with structure_from starts from that ground state, whose runs its time leaves out, and so does one with relaxed_again_from, which then relaxes the crystal by its own method. Runs on elements and free atoms, which many crystals share, are mostly left out too. Machines differ, so like runs' times can differ severalfold. K-points are counted before symmetry."], "notes_on_several_methods": [{"methods": ["LDA", "AM05", "BLYP", "PBE", "PBEsol", "revPBE", "RPBE", "BEEF-vdW", "optB86b-vdW", "optB88-vdW", "PBE+D3", "rev-vdW-DF2", "revPBE+D3", "rVV10", "vdW-DF-cx", "vdW-DF2", "vdW-DF3-opt2", "LAK", "r²SCAN", "r²SCAN+D3", "r²SCAN+D4", "r²SCAN+rVV10"], "note": "The ground state's runs didn't search the filling of the open d or f shell, so a state of lower energy, perhaps with a gap, may have been missed."}, {"methods": ["r²SCAN", "r²SCAN+D3", "r²SCAN+D4", "r²SCAN+rVV10"], "note": "r²SCAN can make the volume of a compound of divalent Eu 5% too small. It also binds trivalent Eu too weakly, by about 0.6 eV for each Eu atom beyond its usual error, in our test against measurement."}], "measured": [{"quantity": "volume", "value": 25.32, "conditions": "at 167 K", "source": "Evenson and Dorhout, Inorganic Chemistry, 2001; COD 4319635"}, {"quantity": "a", "value": 6.51, "conditions": "at 167 K", "source": "Evenson and Dorhout, Inorganic Chemistry, 2001; COD 4319635"}, {"quantity": "b", "value": 6.649, "conditions": "at 167 K", "source": "Evenson and Dorhout, Inorganic Chemistry, 2001; COD 4319635"}, {"quantity": "c", "value": 8.603, "conditions": "at 167 K", "source": "Evenson and Dorhout, Inorganic Chemistry, 2001; COD 4319635"}, {"quantity": "β", "value": 107.8, "conditions": "at 167 K", "source": "Evenson and Dorhout, Inorganic Chemistry, 2001; COD 4319635"}], "calculated": {"the local density approximation": [{"method": "LDA", "program": "our DFT code", "values": {"volume": 23.27}, "minus_measured": {"volume": -2.05}, "volume_above_measured_percent": -8.1, "magnetic_order": "antiferromagnetic", "vCPU_hours": 8.8, "longest_run": "Our DFT code, LDA relaxation (28 atoms, 72 k-points, spin-polarised, 9 steps): 4.2 min on 16 vCPUs (AMD EPYC)", "notes_on_the_results": {"notes": ["Its relaxed structure has space group P2_1/m."]}}], "GGAs": [{"method": "AM05", "program": "VASP 6.6.1", "values": {"volume": 26.35, "a": 6.637, "b": 6.612, "c": 8.801, "β": 107.2}, "minus_measured": {"volume": 1.03, "a": 0.127, "b": -0.037, "c": 0.198, "β": -0.6}, "volume_above_measured_percent": 4.1, "magnetic_order": "ferromagnetic, undecided"}, {"method": "BLYP", "program": "our DFT code", "values": {"volume": 29.56, "a": 6.907, "b": 6.987, "c": 8.925, "β": 106.06}, "minus_measured": {"volume": 4.24, "a": 0.397, "b": 0.338, "c": 0.322, "β": -1.74}, "volume_above_measured_percent": 16.7, "magnetic_order": "ferromagnetic, undecided", "vCPU_hours": 4.7, "longest_run": "Our DFT code, BLYP relaxation (14 atoms, 96 k-points, spin-polarised, 8 steps): 2.3 min on 16 vCPUs (AMD EPYC)"}, {"method": "PBE", "program": "VASP 6.6.1", "values": {"volume": 27.29, "a": 6.728, "b": 6.756, "c": 8.796, "β": 107.14}, "minus_measured": {"volume": 1.97, "a": 0.218, "b": 0.107, "c": 0.193, "β": -0.66}, "volume_above_measured_percent": 7.8, "magnetic_order": "ferromagnetic, undecided"}, {"method": "PBE", "program": "our DFT code", "values": {"volume": 27.34, "a": 6.741, "b": 6.735, "c": 8.822, "β": 107.13}, "minus_measured": {"volume": 2.02, "a": 0.231, "b": 0.086, "c": 0.219, "β": -0.67}, "volume_above_measured_percent": 8.0, "magnetic_order": "ferromagnetic, undecided", "vCPU_hours": 5.7, "longest_run": "Our DFT code, PBE single point (56 atoms, 24 k-points, spin-polarised, light settings): 2.7 min on 16 vCPUs (AMD EPYC)"}, {"method": "PBEsol", "program": "our DFT code", "notes": ["PBEsol puts Eu's filled 4f levels too high, which narrows the gap of a compound of divalent Eu or closes it, and its volume can be 10% too small."], "values": {"volume": 25.29, "a": 6.59, "b": 6.507, "c": 8.667, "β": 107.68}, "minus_measured": {"volume": -0.03, "a": 0.08, "b": -0.142, "c": 0.064, "β": -0.12}, "volume_above_measured_percent": -0.1, "magnetic_order": "ferromagnetic, undecided", "vCPU_hours": 121, "longest_run": "Our DFT code, PBEsol relaxation (56 atoms, 32 k-points, spin-polarised, 9 steps): 1.8 h on 32 vCPUs (AMD EPYC)"}, {"method": "PBEsol", "program": "VASP 6.6.1", "values": {"volume": 25.29, "a": 6.589, "b": 6.503, "c": 8.673, "β": 107.67}, "minus_measured": {"volume": -0.03, "a": 0.079, "b": -0.146, "c": 0.07, "β": -0.13}, "volume_above_measured_percent": -0.1, "magnetic_order": "ferromagnetic, undecided"}, {"method": "revPBE", "program": "our DFT code", "values": {"volume": 29.13, "a": 6.837, "b": 6.898, "c": 9.018, "β": 106.49}, "minus_measured": {"volume": 3.81, "a": 0.327, "b": 0.249, "c": 0.415, "β": -1.31}, "volume_above_measured_percent": 15.0, "magnetic_order": "ferromagnetic, undecided", "vCPU_hours": 5.3, "longest_run": "Our DFT code, revPBE relaxation (14 atoms, 96 k-points, spin-polarised, 8 steps): 3.3 min on 16 vCPUs (AMD EPYC)"}, {"method": "RPBE", "program": "our DFT code", "values": {"volume": 29.53, "a": 6.867, "b": 6.945, "c": 9.037, "β": 106.41}, "minus_measured": {"volume": 4.21, "a": 0.357, "b": 0.296, "c": 0.434, "β": -1.39}, "volume_above_measured_percent": 16.6, "magnetic_order": "ferromagnetic, undecided", "vCPU_hours": 4.9, "longest_run": "Our DFT code, RPBE single point (56 atoms, 24 k-points, spin-polarised, light settings): 3.6 min on 16 vCPUs (AMD EPYC)"}], "GGAs with dispersion forces": [{"method": "BEEF-vdW", "program": "VASP 6.6.1", "values": {"volume": 27.71, "a": 6.825, "b": 6.76, "c": 8.817, "β": 107.48}, "minus_measured": {"volume": 2.39, "a": 0.315, "b": 0.111, "c": 0.214, "β": -0.32}, "volume_above_measured_percent": 9.4, "magnetic_order": "ferromagnetic, undecided"}, {"method": "optB86b-vdW", "program": "VASP 6.6.1", "values": {"volume": 25.23, "a": 6.648, "b": 6.472, "c": 8.632, "β": 108}, "minus_measured": {"volume": -0.09, "a": 0.138, "b": -0.177, "c": 0.029, "β": 0.2}, "volume_above_measured_percent": -0.4, "magnetic_order": "ferromagnetic, undecided"}, {"method": "optB88-vdW", "program": "VASP 6.6.1", "values": {"volume": 25.75, "a": 6.691, "b": 6.573, "c": 8.616, "β": 107.94}, "minus_measured": {"volume": 0.43, "a": 0.181, "b": -0.076, "c": 0.013, "β": 0.14}, "volume_above_measured_percent": 1.7, "magnetic_order": "ferromagnetic, undecided"}, {"method": "PBE+D3", "program": "our DFT code", "values": {"volume": 25.13, "a": 6.618, "b": 6.485, "c": 8.631, "β": 108.24}, "minus_measured": {"volume": -0.19, "a": 0.108, "b": -0.164, "c": 0.028, "β": 0.44}, "volume_above_measured_percent": -0.8, "magnetic_order": "ferromagnetic, undecided", "vCPU_hours": 138, "longest_run": "Our DFT code, PBE+D3 relaxation (56 atoms, 32 k-points, spin-polarised, 9 steps): 2.0 h on 32 vCPUs (AMD EPYC)"}, {"method": "rev-vdW-DF2", "program": "VASP 6.6.1", "values": {"volume": 25.47, "a": 6.663, "b": 6.508, "c": 8.64, "β": 107.89}, "minus_measured": {"volume": 0.15, "a": 0.153, "b": -0.141, "c": 0.037, "β": 0.09}, "volume_above_measured_percent": 0.6, "magnetic_order": "ferromagnetic, undecided"}, {"method": "revPBE+D3", "program": "our DFT code", "values": {"volume": 24.76, "a": 6.587, "b": 6.409, "c": 8.671, "β": 108.74}, "minus_measured": {"volume": -0.56, "a": 0.077, "b": -0.24, "c": 0.068, "β": 0.94}, "volume_above_measured_percent": -2.2, "magnetic_order": "ferromagnetic, undecided", "vCPU_hours": 4.4, "longest_run": "Our DFT code, revPBE+D3 relaxation (14 atoms, 96 k-points, spin-polarised, 8 steps): 3.1 min on 16 vCPUs (AMD EPYC)"}, {"method": "rVV10", "program": "VASP 6.6.1", "values": {"volume": 25.98, "a": 6.707, "b": 6.656, "c": 8.568, "β": 107.99}, "minus_measured": {"volume": 0.66, "a": 0.197, "b": 0.007, "c": -0.035, "β": 0.19}, "volume_above_measured_percent": 2.6, "magnetic_order": "ferromagnetic, undecided"}, {"method": "vdW-DF-cx", "program": "VASP 6.6.1", "values": {"volume": 25.16, "a": 6.61, "b": 6.445, "c": 8.701, "β": 108.12}, "minus_measured": {"volume": -0.16, "a": 0.1, "b": -0.204, "c": 0.098, "β": 0.32}, "volume_above_measured_percent": -0.6, "magnetic_order": "ferromagnetic, undecided"}, {"method": "vdW-DF2", "program": "VASP 6.6.1", "values": {"volume": 28.18, "a": 6.885, "b": 6.917, "c": 8.688, "β": 107.53}, "minus_measured": {"volume": 2.86, "a": 0.375, "b": 0.268, "c": 0.085, "β": -0.27}, "volume_above_measured_percent": 11.3, "magnetic_order": "ferromagnetic, undecided"}, {"method": "vdW-DF3-opt2", "program": "VASP 6.6.1", "values": {"volume": 25.08, "a": 6.657, "b": 6.438, "c": 8.609, "β": 107.89}, "minus_measured": {"volume": -0.24, "a": 0.147, "b": -0.211, "c": 0.006, "β": 0.09}, "volume_above_measured_percent": -1.0, "magnetic_order": "ferromagnetic, undecided"}], "meta-GGAs": [{"method": "LAK", "program": "VASP 6.6.1", "values": {"volume": 26.89, "a": 6.756, "b": 6.84, "c": 8.523, "β": 107.06}, "minus_measured": {"volume": 1.57, "a": 0.246, "b": 0.191, "c": -0.08, "β": -0.74}, "volume_above_measured_percent": 6.2, "magnetic_order": "ferromagnetic, undecided"}, {"method": "r²SCAN", "program": "our DFT code", "values": {"volume": 26.49, "a": 6.669, "b": 6.751, "c": 8.628, "β": 107.3}, "minus_measured": {"volume": 1.17, "a": 0.159, "b": 0.102, "c": 0.025, "β": -0.5}, "volume_above_measured_percent": 4.6, "magnetic_order": "ferromagnetic, undecided", "vCPU_hours": 7.8, "longest_run": "Our DFT code, r²SCAN single point (28 atoms, 120 k-points, spin-polarised): 3.6 min on 16 vCPUs (AMD EPYC)"}, {"method": "r²SCAN", "program": "VASP 6.6.1", "values": {"volume": 26.42, "a": 6.665, "b": 6.752, "c": 8.613, "β": 107.41}, "minus_measured": {"volume": 1.1, "a": 0.155, "b": 0.103, "c": 0.01, "β": -0.39}, "volume_above_measured_percent": 4.3, "magnetic_order": "ferromagnetic, undecided"}, {"method": "r²SCAN+D3", "program": "our DFT code", "values": {"volume": 25.55, "a": 6.619, "b": 6.668, "c": 8.509, "β": 107.71}, "minus_measured": {"volume": 0.23, "a": 0.109, "b": 0.019, "c": -0.094, "β": -0.09}, "volume_above_measured_percent": 0.9, "magnetic_order": "ferromagnetic, undecided", "vCPU_hours": 7.5, "longest_run": "Our DFT code, r²SCAN+D3 relaxation (14 atoms, 96 k-points, spin-polarised, 7 steps): 3.1 min on 16 vCPUs (AMD EPYC)"}, {"method": "r²SCAN+D4", "program": "our DFT code", "values": {"volume": 25.89, "a": 6.635, "b": 6.699, "c": 8.552, "β": 107.54}, "minus_measured": {"volume": 0.57, "a": 0.125, "b": 0.05, "c": -0.051, "β": -0.26}, "volume_above_measured_percent": 2.2, "magnetic_order": "ferromagnetic, undecided", "vCPU_hours": 7.0, "longest_run": "Our DFT code, r²SCAN+D4 single point (28 atoms, 48 k-points, spin-polarised, light settings): 3.3 min on 16 vCPUs (Intel Xeon)"}, {"method": "r²SCAN+rVV10", "program": "our DFT code", "values": {"volume": 25.57, "a": 6.617, "b": 6.665, "c": 8.522, "β": 107.71}, "minus_measured": {"volume": 0.25, "a": 0.107, "b": 0.016, "c": -0.081, "β": -0.09}, "volume_above_measured_percent": 1.0, "magnetic_order": "ferromagnetic, undecided", "vCPU_hours": 11, "longest_run": "Our DFT code, r²SCAN+rVV10 single point with band energies (14 atoms, 240 k-points, bands at 176 k-points, spin-polarised): 7.7 min on 16 vCPUs (Intel Xeon)"}], "hybrid functionals": [{"method": "B3LYP", "program": "our DFT code", "values": {"volume": 28.33, "a": 6.778, "b": 6.913, "c": 8.813, "β": 106.17}, "minus_measured": {"volume": 3.01, "a": 0.268, "b": 0.264, "c": 0.21, "β": -1.63}, "volume_above_measured_percent": 11.9, "magnetic_order": "ferromagnetic, undecided", "vCPU_hours": 294, "longest_run": "Our DFT code, B3LYP relaxation (28 atoms, 18 k-points, spin-polarised, 8 steps): 2.2 h on 32 vCPUs (Intel Xeon)"}, {"method": "HSE06", "program": "our DFT code", "values": {"volume": 26.66, "a": 6.627, "b": 6.751, "c": 8.717, "β": 106.88}, "minus_measured": {"volume": 1.34, "a": 0.117, "b": 0.102, "c": 0.114, "β": -0.92}, "volume_above_measured_percent": 5.3, "magnetic_order": "ferromagnetic, undecided", "vCPU_hours": 308, "longest_run": "Our DFT code, HSE06 relaxation (14 atoms, 36 k-points, spin-polarised, 6 steps): 2.1 h on 16 vCPUs (Intel Xeon)"}, {"method": "HSE06+D3", "program": "our DFT code", "values": {"volume": 24.33, "a": 6.484, "b": 6.579, "c": 8.395, "β": 108}, "minus_measured": {"volume": -0.99, "a": -0.026, "b": -0.07, "c": -0.208, "β": 0.2}, "volume_above_measured_percent": -3.9, "magnetic_order": "ferromagnetic, undecided", "vCPU_hours": 321, "longest_run": "Our DFT code, HSE06+D3 relaxation (28 atoms, 18 k-points, spin-polarised, 7 steps): 2.3 h on 32 vCPUs (Intel Xeon)"}, {"method": "HSEsol", "program": "our DFT code", "values": {"volume": 25.46, "a": 6.539, "b": 6.652, "c": 8.579, "β": 107.17}, "minus_measured": {"volume": 0.14, "a": 0.029, "b": 0.003, "c": -0.024, "β": -0.63}, "volume_above_measured_percent": 0.6, "magnetic_order": "ferromagnetic, undecided", "vCPU_hours": 274, "longest_run": "Our DFT code, HSEsol relaxation (28 atoms, 18 k-points, spin-polarised, 6 steps): 2.1 h on 32 vCPUs (AMD EPYC)"}, {"method": "PBE0", "program": "our DFT code", "values": {"volume": 26.59, "a": 6.623, "b": 6.744, "c": 8.712, "β": 106.93}, "minus_measured": {"volume": 1.27, "a": 0.113, "b": 0.095, "c": 0.109, "β": -0.87}, "volume_above_measured_percent": 5.0, "magnetic_order": "ferromagnetic, undecided", "vCPU_hours": 254, "longest_run": "Our DFT code, PBE0 relaxation (28 atoms, 18 k-points, spin-polarised, 6 steps): 1.9 h on 32 vCPUs (AMD EPYC)"}, {"method": "r²SCAN0", "program": "our DFT code", "values": {"volume": 26.0, "a": 6.584, "b": 6.717, "c": 8.615, "β": 107.17}, "minus_measured": {"volume": 0.68, "a": 0.074, "b": 0.068, "c": 0.012, "β": -0.63}, "volume_above_measured_percent": 2.7, "magnetic_order": "ferromagnetic, undecided", "vCPU_hours": 306, "longest_run": "Our DFT code, r²SCAN0 relaxation (14 atoms, 36 k-points, spin-polarised, 7 steps): 2.4 h on 16 vCPUs (Intel Xeon)"}, {"method": "r²SCANh", "program": "our DFT code", "values": {"volume": 26.36, "a": 6.638, "b": 6.756, "c": 8.614, "β": 107.21}, "minus_measured": {"volume": 1.04, "a": 0.128, "b": 0.107, "c": 0.011, "β": -0.59}, "volume_above_measured_percent": 4.1, "magnetic_order": "ferromagnetic, undecided", "vCPU_hours": 273, "longest_run": "Our DFT code, r²SCANh relaxation (28 atoms, 18 k-points, spin-polarised, 4 steps): 2.0 h on 32 vCPUs (Intel Xeon)"}]}, "without_a_value": [{"methods": ["r²SCAN in ABINIT"], "why": "It gave no result. The electrons did not reach self-consistency."}, {"methods": ["SCAN in VASP"], "why": "Our set-up doesn't run it."}, {"methods": ["revTPSS in VASP"], "why": "Our set-up doesn't run it."}, {"methods": ["MS2 in VASP"], "why": "Our set-up doesn't run it."}, {"methods": ["r²SCAN-L in VASP"], "why": "Our set-up doesn't run it."}, {"methods": ["OFR2 in VASP"], "why": "Our set-up doesn't run it."}]}